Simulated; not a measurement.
{"formula": "GaS", "space_group": "P6_3/mmc", "property": "formation and cohesive energy", "units": {"formation energy": "eV per atom", "cohesive energy": "eV per atom"}, "notes": ["A measured enthalpy of formation is usually for about 298 K, and from the elements in their standard states. It includes zero-point motion and the heat that the compound and its elements take up from 0 K, which a calculated formation energy leaves out.", "The measured volume is a single paper's, mostly at room temperature, and other papers' can differ from it by 1 or 2%.", "The starting structure is a measured one from the Crystallography Open Database, with 8 atoms in the primitive cell.", "A method without structure_from relaxed the crystal itself. Its time sums all of its runs on this crystal, with any search of magnetic orders. A method with structure_from starts from that ground state, whose runs its time leaves out, and so does one with relaxed_again_from, which then relaxes the crystal by its own method. Runs on elements and free atoms, which many crystals share, are mostly left out too. Machines differ, so like runs' times can differ severalfold. K-points are counted before symmetry."], "caution": "Some of these results are doubtful; see the notes after them.", "measured": [{"quantity": "enthalpy of formation", "value": -1.09, "conditions": "at 298 K, taken here to be of the form with space group P6_3/mmc", "source": "quoted by Stevanović et al., Physical Review B, 2012"}, {"quantity": "cohesive energy", "value": 3.94, "conditions": "as an enthalpy, which we made from the first enthalpy of formation above and the elements' measured enthalpies of atomisation at 298 K", "source": "for the elements, McBride et al., NASA Glenn Coefficients for Calculating Thermodynamic Properties of Individual Species, 2002; Cox et al., CODATA Key Values for Thermodynamics, 1989", "remark": "Vibrations, and the free atoms' spin–orbit coupling, usually put such a value below the cohesive energy that is calculated without them, most of all with light or with heavy elements."}], "calculated": {"learned potentials": [{"method": "MACE-MPA-0 (a learned potential that was trained on PBE), at its own relaxed structure and not DFT's", "program": "UPET 0.3.1; MACE 0.3.16; ASE 3.30", "values": {"formation energy": -0.661}, "minus_measured": {"formation energy": 0.429}, "vCPU_hours": 0.46, "longest_run": "The learned potentials MACE-MPA-0, PET-MAD, PET-OMat and PET-OMATPES, relaxation in each (32 atoms): 1.9 min on 4 vCPUs (AMD EPYC)", "time_is_shared_with": ["PET-MAD", "PET-OMATPES"]}, {"method": "PET-MAD (a learned potential that was trained on r²SCAN), at its own relaxed structure and not DFT's", "program": "UPET 0.3.1; MACE 0.3.16; ASE 3.30", "values": {"formation energy": -0.777}, "minus_measured": {"formation energy": 0.313}, "vCPU_hours": 0.46, "longest_run": "The learned potentials MACE-MPA-0, PET-MAD, PET-OMat and PET-OMATPES, relaxation in each (32 atoms): 1.9 min on 4 vCPUs (AMD EPYC)", "time_is_shared_with": ["PET-OMATPES", "MACE-MPA-0"]}, {"method": "PET-OMATPES (a learned potential that was trained on r²SCAN), at its own relaxed structure and not DFT's", "program": "UPET 0.3.1; MACE 0.3.16; ASE 3.30", "values": {"formation energy": -0.762}, "minus_measured": {"formation energy": 0.328}, "vCPU_hours": 0.46, "longest_run": "The learned potentials MACE-MPA-0, PET-MAD, PET-OMat and PET-OMATPES, relaxation in each (32 atoms): 1.9 min on 4 vCPUs (AMD EPYC)", "time_is_shared_with": ["PET-MAD", "MACE-MPA-0"]}], "the local density approximation": [{"method": "LDA", "program": "our DFT code", "notes": ["Its PAW files were made for PBE, and in tests two programs' LDA formation energies typically differed by 0.01 eV per atom, and by 0.02 in oxides."], "values": {"formation energy": -0.671}, "minus_measured": {"formation energy": 0.419}, "volume_above_measured_percent": -4.3, "vCPU_hours": 0.051, "longest_run": "Our DFT code, LDA relaxation (8 atoms, 363 k-points, 4 steps): 17 s on 4 vCPUs (Intel Xeon)"}], "GGAs": [{"method": "BLYP", "program": "our DFT code", "caution": "Some of these results are doubtful; see the notes after them.", "values": {"formation energy": -0.691}, "minus_measured": {"formation energy": 0.399}, "volume_above_measured_percent": 75.7, "vCPU_hours": 0.13, "longest_run": "Our DFT code, BLYP relaxation, unconverged (8 atoms, 98 k-points, 30 steps): 81 s on 4 vCPUs (Intel Xeon)"}, {"method": "PBE", "program": "VASP 6.6.1", "values": {"formation energy": -0.654}, "minus_measured": {"formation energy": 0.436}, "volume_above_measured_percent": 16.5}, {"method": "PBE", "program": "our DFT code", "values": {"formation energy": -0.66}, "minus_measured": {"formation energy": 0.43}, "volume_above_measured_percent": 17.6, "vCPU_hours": 0.071, "longest_run": "Our DFT code, PBE relaxation (8 atoms, 98 k-points, 13 steps): 31 s on 4 vCPUs (Intel Xeon)"}, {"method": "PBEsol", "program": "our DFT code", "values": {"formation energy": -0.661}, "minus_measured": {"formation energy": 0.429}, "volume_above_measured_percent": 2.5, "vCPU_hours": 0.061, "longest_run": "Our DFT code, PBEsol relaxation (8 atoms, 98 k-points, 8 steps): 19 s on 4 vCPUs (Intel Xeon)"}, {"method": "PBEsol", "program": "VASP 6.6.1", "values": {"formation energy": -0.656}, "minus_measured": {"formation energy": 0.434}, "volume_above_measured_percent": 2.5}, {"method": "revPBE", "program": "our DFT code", "caution": "Some of these results are doubtful; see the notes after them.", "values": {"formation energy": -0.639}, "minus_measured": {"formation energy": 0.451}, "volume_above_measured_percent": 39.2, "vCPU_hours": 0.092, "longest_run": "Our DFT code, revPBE relaxation (8 atoms, 98 k-points, 19 steps): 45 s on 4 vCPUs (Intel Xeon)"}, {"method": "RPBE", "program": "our DFT code", "caution": "Some of these results are doubtful; see the notes after them.", "values": {"formation energy": -0.639}, "minus_measured": {"formation energy": 0.451}, "volume_above_measured_percent": 30.5, "vCPU_hours": 0.1, "longest_run": "Our DFT code, RPBE relaxation (8 atoms, 98 k-points, 15 steps): 49 s on 4 vCPUs (Intel Xeon)"}], "GGAs with dispersion forces": [{"method": "BEEF-vdW", "program": "VASP 6.6.1", "values": {"formation energy": -0.673}, "minus_measured": {"formation energy": 0.417}, "volume_above_measured_percent": 10.6}, {"method": "optB86b-vdW", "program": "VASP 6.6.1", "values": {"formation energy": -0.681}, "minus_measured": {"formation energy": 0.409}, "volume_above_measured_percent": 1.5}, {"method": "optB88-vdW", "program": "VASP 6.6.1", "values": {"formation energy": -0.701}, "minus_measured": {"formation energy": 0.389}, "volume_above_measured_percent": 3.2}, {"method": "PBE+D3", "program": "our DFT code", "values": {"formation energy": -0.673}, "minus_measured": {"formation energy": 0.417}, "volume_above_measured_percent": -0.1, "vCPU_hours": 0.051, "longest_run": "Our DFT code, PBE+D3 relaxation (8 atoms, 98 k-points, 10 steps): 20 s on 4 vCPUs (Intel Xeon)"}, {"method": "rev-vdW-DF2", "program": "VASP 6.6.1", "values": {"formation energy": -0.68}, "minus_measured": {"formation energy": 0.41}, "volume_above_measured_percent": 2.0}, {"method": "revPBE+D3", "program": "our DFT code", "values": {"formation energy": -0.681}, "minus_measured": {"formation energy": 0.409}, "volume_above_measured_percent": -2.8, "vCPU_hours": 0.051, "longest_run": "Our DFT code, revPBE+D3 relaxation (8 atoms, 98 k-points, 10 steps): 21 s on 4 vCPUs (Intel Xeon)"}, {"method": "rVV10", "program": "VASP 6.6.1", "values": {"formation energy": -0.673}, "minus_measured": {"formation energy": 0.417}, "volume_above_measured_percent": 4.1}, {"method": "vdW-DF-cx", "program": "VASP 6.6.1", "values": {"formation energy": -0.672}, "minus_measured": {"formation energy": 0.418}, "volume_above_measured_percent": 0.1}, {"method": "vdW-DF2", "program": "VASP 6.6.1", "values": {"formation energy": -0.694}, "minus_measured": {"formation energy": 0.396}, "volume_above_measured_percent": 13.1}, {"method": "vdW-DF3-opt2", "program": "VASP 6.6.1", "values": {"formation energy": -0.679}, "minus_measured": {"formation energy": 0.411}, "volume_above_measured_percent": 0.9}, {"method": "BEEF-vdW, with its ensemble's spread", "program": "VASP 6.6.1", "relaxed_again_from": "r²SCAN+rVV10", "uncertainty_of_the_calculation": {"formation energy": 0.05}, "values": {"formation energy": -0.673}, "minus_measured": {"formation energy": 0.417}}], "meta-GGAs": [{"method": "LAK", "program": "VASP 6.6.1", "values": {"formation energy": -0.83}, "minus_measured": {"formation energy": 0.26}, "volume_above_measured_percent": 6.3}, {"method": "MS2", "program": "VASP 6.6.1", "values": {"formation energy": -0.683}, "minus_measured": {"formation energy": 0.407}, "volume_above_measured_percent": 7.6}, {"method": "OFR2", "program": "VASP 6.6.1", "notes": ["In our tests this functional took one or more elements, which it isn't run on, to energies that seem too low by over 0.1 eV per atom. A compound could do the same."], "values": {"formation energy": -0.708}, "minus_measured": {"formation energy": 0.382}, "volume_above_measured_percent": 1.9}, {"method": "revTPSS", "program": "VASP 6.6.1", "notes": ["In our tests this functional took one or more elements, which it isn't run on, to energies that seem too low by over 0.1 eV per atom. A compound could do the same."], "caution": "Some of these results are doubtful; see the notes after them.", "values": {"formation energy": -0.647}, "minus_measured": {"formation energy": 0.443}, "volume_above_measured_percent": 23.8}, {"method": "r²SCAN", "program": "our DFT code", "values": {"formation energy": -0.777, "cohesive energy": 3.67}, "minus_measured": {"formation energy": 0.313, "cohesive energy": -0.27}, "volume_above_measured_percent": 4.6, "vCPU_hours": 0.061, "longest_run": "Our DFT code, r²SCAN relaxation (8 atoms, 98 k-points, 9 steps): 21 s on 4 vCPUs (Intel Xeon)"}, {"method": "r²SCAN", "program": "VASP 6.6.1", "values": {"formation energy": -0.775, "cohesive energy": 3.66}, "minus_measured": {"formation energy": 0.315, "cohesive energy": -0.28}, "volume_above_measured_percent": 5.1}, {"method": "r²SCAN", "program": "ABINIT 10.8.3", "values": {"formation energy": -0.78}, "minus_measured": {"formation energy": 0.31}, "volume_above_measured_percent": 4.3}, {"method": "r²SCAN+D3", "program": "our DFT code", "values": {"formation energy": -0.779}, "minus_measured": {"formation energy": 0.311}, "volume_above_measured_percent": 0.0, "vCPU_hours": 0.06, "longest_run": "Our DFT code, r²SCAN+D3 relaxation (8 atoms, 98 k-points, 8 steps): 18 s on 4 vCPUs (Intel Xeon)"}, {"method": "r²SCAN+D4", "program": "our DFT code", "values": {"formation energy": -0.778}, "minus_measured": {"formation energy": 0.312}, "volume_above_measured_percent": 0.3, "vCPU_hours": 0.059, "longest_run": "Our DFT code, r²SCAN+D4 relaxation (8 atoms, 98 k-points, 8 steps): 18 s on 4 vCPUs (Intel Xeon)"}, {"method": "r²SCAN+rVV10", "program": "our DFT code", "values": {"formation energy": -0.774, "cohesive energy": 3.83}, "minus_measured": {"formation energy": 0.316, "cohesive energy": -0.11}, "volume_above_measured_percent": 0.1, "vCPU_hours": 0.19, "longest_run": "Our DFT code, r²SCAN+rVV10 relaxation (8 atoms, 98 k-points, 8 steps): 32 s on 4 vCPUs (Intel Xeon)"}, {"method": "r²SCAN-L", "program": "VASP 6.6.1", "notes": ["In our tests this functional took one or more elements, which it isn't run on, to energies that seem too low by over 0.1 eV per atom. A compound could do the same."], "values": {"formation energy": -0.756}, "minus_measured": {"formation energy": 0.334}, "volume_above_measured_percent": 6.4}, {"method": "SCAN", "program": "VASP 6.6.1", "values": {"formation energy": -0.731}, "minus_measured": {"formation energy": 0.359}, "volume_above_measured_percent": 3.6}], "hybrid functionals": [{"method": "B3LYP", "program": "our DFT code", "caution": "Some of these results are doubtful; see the notes after them.", "values": {"formation energy": -0.797}, "minus_measured": {"formation energy": 0.293}, "volume_above_measured_percent": 51.4, "vCPU_hours": 1.8, "longest_run": "Our DFT code, B3LYP relaxation (8 atoms, 54 k-points, 22 steps): 5.2 min on 16 vCPUs (Intel Xeon)"}, {"method": "HSE06", "program": "our DFT code", "values": {"formation energy": -0.76}, "minus_measured": {"formation energy": 0.33}, "volume_above_measured_percent": 12.4, "vCPU_hours": 1.4, "longest_run": "Our DFT code, HSE06 relaxation (8 atoms, 54 k-points, 8 steps): 2.5 min on 16 vCPUs (Intel Xeon)"}, {"method": "HSE06", "program": "VASP 6.6.1", "values": {"formation energy": -0.747}, "minus_measured": {"formation energy": 0.343}, "volume_above_measured_percent": 11.2}, {"method": "HSE06+D3", "program": "our DFT code", "values": {"formation energy": -0.765}, "minus_measured": {"formation energy": 0.325}, "volume_above_measured_percent": -3.2, "vCPU_hours": 0.76, "longest_run": "Our DFT code, HSE06+D3 relaxation (8 atoms, 54 k-points, 7 steps): 79 s on 16 vCPUs (Intel Xeon)"}, {"method": "HSEsol", "program": "our DFT code", "values": {"formation energy": -0.763}, "minus_measured": {"formation energy": 0.327}, "volume_above_measured_percent": 2.5, "vCPU_hours": 1.1, "longest_run": "Our DFT code, HSEsol single point with band energies (8 atoms, 98 k-points, bands at 2 k-points): 3.0 min on 16 vCPUs (Intel Xeon)"}, {"method": "PBE0", "program": "our DFT code", "values": {"formation energy": -0.773}, "minus_measured": {"formation energy": 0.317}, "volume_above_measured_percent": 12.5, "vCPU_hours": 1.1, "longest_run": "Our DFT code, PBE0 single point with band energies (8 atoms, 98 k-points, bands at 3 k-points): 1.8 min on 16 vCPUs (Intel Xeon)"}, {"method": "r²SCAN0", "program": "our DFT code", "values": {"formation energy": -0.841}, "minus_measured": {"formation energy": 0.249}, "volume_above_measured_percent": 3.8, "vCPU_hours": 0.6, "longest_run": "Our DFT code, r²SCAN0 relaxation (8 atoms, 54 k-points, 5 steps): 86 s on 16 vCPUs (Intel Xeon)"}, {"method": "r²SCANh", "program": "our DFT code", "values": {"formation energy": -0.804}, "minus_measured": {"formation energy": 0.286}, "volume_above_measured_percent": 4.2, "vCPU_hours": 0.55, "longest_run": "Our DFT code, r²SCANh relaxation (8 atoms, 54 k-points, 4 steps): 55 s on 16 vCPUs (Intel Xeon)"}], "the RPA": [{"method": "RPA", "program": "VASP 6.6.1", "structure_from": "r²SCAN+rVV10", "uncertainty_of_the_calculation": {"formation energy": 0.03, "cohesive energy": 0.06}, "notes": ["The RPA's orbitals, r²SCAN's and not PBEsol's, were chosen here partly because they matched measured energies and volumes slightly better, in tests that may have included this crystal."], "values": {"formation energy": -0.81, "cohesive energy": 3.54}, "minus_measured": {"formation energy": 0.28, "cohesive energy": -0.4}}], "quantum Monte Carlo and coupled clusters": [{"method": "diffusion Monte Carlo", "program": "QMCPACK 4.4.0; Quantum ESPRESSO 7.5", "structure_from": "r²SCAN+rVV10", "uncertainty_of_the_calculation": {"cohesive energy": 0.07}, "notes": ["In our tests, compounds of Ga, Ge, In, Sn, Pb and Bi, whose pseudopotentials have the outer d shell in the core, were bound from 0.5 eV too strongly to 1.2 too weakly for each such atom, so the cohesive energy of GaS may be off by up to 0.60 eV per atom, beyond its error.", "Spin–orbit coupling, which is left out, lowers the free atoms by about 0.05 eV per atom, by measured or calculated levels, so the cohesive energy of GaS is too high by up to about that much, here and in a functional alike."], "values": {"cohesive energy": 3.78}, "minus_measured": {"cohesive energy": -0.16}}]}, "without_a_value": [{"methods": ["AM05 in VASP"], "why": "It ran, and gave no value of this that we count. Its report says: Elemental S couldn't be calculated in AM05, so there is no formation energy."}, {"methods": ["AFQMC on cohesion"], "why": "Our set-up doesn't run it: Its primitive cell has 76 electrons to be walked, so only two primitive cells fit within the 168 for which a run is given memory here. That leaves a repeat of at most 3.59 Å along one axis, where AFQMC needs 4.24 Å here, or 1.5 times the cube root of the volume per atom."}], "notes_on_the_results": {"notes_on_several_methods": [{"methods": ["BLYP", "revPBE", "RPBE", "revTPSS", "B3LYP"], "note": "Its relaxation moved far from the starting structure, so its bonding may differ from the real crystal's."}, {"methods": ["BLYP", "revPBE", "RPBE", "revTPSS", "B3LYP"], "note": "Its layers, chains or molecules are all but unbound in this functional, so its volume probably depends on where the relaxation stopped."}]}}